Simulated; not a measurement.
{"formula": "EuS", "space_group": "Fm-3m", "property": "magnetic order and moments", "units": {"net spin moment": "μB per formula unit"}, "notes": ["A real order can be non-collinear, or repeat over a longer distance than any of the few arrangements that are calculated.", "A measured moment includes the orbital part, which a calculation without spin–orbit coupling leaves out.", "The measured volume is a single paper's, mostly at room temperature, and other papers' can differ from it by 1 or 2%.", "A ground state's magnetic order is among collinear orders.", "A ground state's net spin moment is of the spins alone.", "A hybrid's magnetic order is among a few collinear orders from r²SCAN's search.", "The starting structure is a measured one from the Crystallography Open Database, with 2 atoms in the primitive cell.", "Each ground state has the lowest of a few collinear magnetic orders, which needn't be the real crystal's.", "A method without structure_from relaxed the crystal itself. Its time sums all of its runs on this crystal, with any search of magnetic orders. A method with structure_from starts from that ground state, whose runs its time leaves out, and so does one with relaxed_again_from, which then relaxes the crystal by its own method. Runs on elements and free atoms, which many crystals share, are mostly left out too. Machines differ, so like runs' times can differ severalfold. K-points are counted before symmetry."], "notes_on_several_methods": [{"methods": ["LDA", "AM05", "BLYP", "PBE", "PBEsol", "revPBE", "RPBE", "BEEF-vdW", "optB86b-vdW", "optB88-vdW", "PBE+D3", "rev-vdW-DF2", "revPBE+D3", "rVV10", "vdW-DF-cx", "vdW-DF2", "vdW-DF3-opt2", "LAK", "r²SCAN", "r²SCAN+D3", "r²SCAN+D4", "r²SCAN+rVV10"], "note": "The ground state's runs didn't search the filling of the open d or f shell, so a state of lower energy, perhaps with a gap, may have been missed."}], "measured": [{"quantity": "magnetic order", "value": "ferromagnetic", "conditions": "down to 4 K, by magnetic measurements", "source": "McGuire et al., Journal of Applied Physics, 1963"}, {"quantity": "net moment", "value": 7, "conditions": "roughly, at a low temperature, by SQUID magnetometry, on a sintered polycrystal", "source": "Matsumoto et al., Cryogenics, 2016"}], "calculated": {"the local density approximation": [{"method": "LDA", "program": "our DFT code", "values": {"magnetic order": "ferromagnetic", "net spin moment": 6.88}, "minus_measured": {"net spin moment": -0.12}, "volume_above_measured_percent": -15.0, "vCPU_hours": 1.1, "longest_run": "Our DFT code, LDA relaxation (8 atoms, 1,728 k-points, spin-polarised, 5 steps): 70 s on 16 vCPUs (Intel Xeon)"}], "GGAs": [{"method": "AM05", "program": "VASP 6.6.1", "values": {"magnetic order": "ferromagnetic", "net spin moment": 6.94}, "minus_measured": {"net spin moment": -0.06}, "volume_above_measured_percent": -11.1}, {"method": "BLYP", "program": "our DFT code", "values": {"magnetic order": "ferromagnetic", "net spin moment": 6.99}, "minus_measured": {"net spin moment": -0.01}, "volume_above_measured_percent": 1.0, "vCPU_hours": 1.2, "longest_run": "Our DFT code, BLYP relaxation (4 atoms, 2,048 k-points, spin-polarised, 5 steps): 2.6 min on 16 vCPUs (Intel Xeon)"}, {"method": "PBE", "program": "VASP 6.6.1", "values": {"magnetic order": "ferromagnetic", "net spin moment": 6.96}, "minus_measured": {"net spin moment": -0.04}, "volume_above_measured_percent": -6.3}, {"method": "PBE", "program": "our DFT code", "values": {"magnetic order": "ferromagnetic", "net spin moment": 6.97}, "minus_measured": {"net spin moment": -0.03}, "volume_above_measured_percent": -5.8, "vCPU_hours": 0.57, "longest_run": "Our DFT code, PBE relaxation (4 atoms, 2,048 k-points, spin-polarised, 4 steps): 81 s on 16 vCPUs (Intel Xeon)"}, {"method": "PBEsol", "program": "our DFT code", "values": {"magnetic order": "ferromagnetic", "net spin moment": 6.93}, "minus_measured": {"net spin moment": -0.07}, "volume_above_measured_percent": -11.7, "vCPU_hours": 1.3, "longest_run": "Our DFT code, PBEsol relaxation (4 atoms, 3,456 k-points, spin-polarised, 4 steps): 2.6 min on 16 vCPUs (Intel Xeon)"}, {"method": "PBEsol", "program": "VASP 6.6.1", "values": {"magnetic order": "ferromagnetic", "net spin moment": 6.91}, "minus_measured": {"net spin moment": -0.09}, "volume_above_measured_percent": -12.1}, {"method": "revPBE", "program": "our DFT code", "values": {"magnetic order": "ferromagnetic", "net spin moment": 7.0}, "minus_measured": {"net spin moment": 0.0}, "volume_above_measured_percent": -2.3, "vCPU_hours": 1.1, "longest_run": "Our DFT code, revPBE relaxation (4 atoms, 1,936 k-points, spin-polarised, 4 steps): 1.9 min on 16 vCPUs (Intel Xeon)"}, {"method": "RPBE", "program": "our DFT code", "values": {"magnetic order": "ferromagnetic", "net spin moment": 7.0}, "minus_measured": {"net spin moment": 0.0}, "volume_above_measured_percent": -1.0, "vCPU_hours": 1.1, "longest_run": "Our DFT code, RPBE relaxation (4 atoms, 1,936 k-points, spin-polarised, 4 steps): 2.3 min on 16 vCPUs (Intel Xeon)"}], "GGAs with dispersion forces": [{"method": "BEEF-vdW", "program": "VASP 6.6.1", "values": {"magnetic order": "ferromagnetic", "net spin moment": 7.0}, "minus_measured": {"net spin moment": 0.0}, "volume_above_measured_percent": -1.1}, {"method": "optB86b-vdW", "program": "VASP 6.6.1", "values": {"magnetic order": "ferromagnetic", "net spin moment": 6.95}, "minus_measured": {"net spin moment": -0.05}, "volume_above_measured_percent": -8.9}, {"method": "optB88-vdW", "program": "VASP 6.6.1", "values": {"magnetic order": "ferromagnetic", "net spin moment": 6.96}, "minus_measured": {"net spin moment": -0.04}, "volume_above_measured_percent": -6.8}, {"method": "PBE+D3", "program": "our DFT code", "values": {"magnetic order": "ferromagnetic", "net spin moment": 6.95}, "minus_measured": {"net spin moment": -0.05}, "volume_above_measured_percent": -10.0, "vCPU_hours": 0.71, "longest_run": "Our DFT code, PBE+D3 relaxation (4 atoms, 2,048 k-points, spin-polarised, 4 steps): 58 s on 16 vCPUs (Intel Xeon)"}, {"method": "rev-vdW-DF2", "program": "VASP 6.6.1", "values": {"magnetic order": "ferromagnetic", "net spin moment": 6.94}, "minus_measured": {"net spin moment": -0.06}, "volume_above_measured_percent": -8.5}, {"method": "revPBE+D3", "program": "our DFT code", "values": {"magnetic order": "ferromagnetic", "net spin moment": 6.96}, "minus_measured": {"net spin moment": -0.04}, "volume_above_measured_percent": -10.7, "vCPU_hours": 0.73, "longest_run": "Our DFT code, revPBE+D3 relaxation (8 atoms, 196 k-points, spin-polarised, 4 steps): 2.5 min on 4 vCPUs (Intel Xeon)"}, {"method": "rVV10", "program": "VASP 6.6.1", "values": {"magnetic order": "ferromagnetic", "net spin moment": 6.94}, "minus_measured": {"net spin moment": -0.06}, "volume_above_measured_percent": -6.0}, {"method": "vdW-DF-cx", "program": "VASP 6.6.1", "values": {"magnetic order": "ferromagnetic", "net spin moment": 6.94}, "minus_measured": {"net spin moment": -0.06}, "volume_above_measured_percent": -10.5}, {"method": "vdW-DF2", "program": "VASP 6.6.1", "values": {"magnetic order": "ferromagnetic", "net spin moment": 6.99}, "minus_measured": {"net spin moment": -0.01}, "volume_above_measured_percent": 2.5}, {"method": "vdW-DF3-opt2", "program": "VASP 6.6.1", "values": {"magnetic order": "ferromagnetic", "net spin moment": 6.94}, "minus_measured": {"net spin moment": -0.06}, "volume_above_measured_percent": -9.2}], "meta-GGAs": [{"method": "LAK", "program": "VASP 6.6.1", "values": {"magnetic order": "ferromagnetic", "net spin moment": 7.0}, "minus_measured": {"net spin moment": 0.0}, "volume_above_measured_percent": -0.6}, {"method": "r²SCAN", "program": "our DFT code", "values": {"magnetic order": "ferromagnetic", "net spin moment": 7.0}, "minus_measured": {"net spin moment": 0.0}, "volume_above_measured_percent": -4.7, "vCPU_hours": 0.84, "longest_run": "Our DFT code, r²SCAN relaxation (2 atoms, 16×16×16 k-mesh, spin-polarised, 4 steps): 78 s on 4 vCPUs (Intel Xeon)"}, {"method": "r²SCAN", "program": "VASP 6.6.1", "values": {"magnetic order": "ferromagnetic", "net spin moment": 6.99}, "minus_measured": {"net spin moment": -0.01}, "volume_above_measured_percent": -5.3}, {"method": "r²SCAN", "program": "ABINIT 10.8.3", "values": {"magnetic order": "ferromagnetic", "net spin moment": 6.97}, "minus_measured": {"net spin moment": -0.03}, "volume_above_measured_percent": -5.9}, {"method": "r²SCAN+D3", "program": "our DFT code", "values": {"magnetic order": "ferromagnetic", "net spin moment": 6.99}, "minus_measured": {"net spin moment": -0.01}, "volume_above_measured_percent": -6.6, "vCPU_hours": 1.8, "longest_run": "Our DFT code, r²SCAN+D3 relaxation (4 atoms, 2,048 k-points, spin-polarised, 4 steps): 3.1 min on 16 vCPUs (Intel Xeon)"}, {"method": "r²SCAN+D4", "program": "our DFT code", "values": {"magnetic order": "ferromagnetic", "net spin moment": 6.99}, "minus_measured": {"net spin moment": -0.01}, "volume_above_measured_percent": -5.9, "vCPU_hours": 1.2, "longest_run": "Our DFT code, r²SCAN+D4 relaxation (4 atoms, 2,048 k-points, spin-polarised, 4 steps): 2.6 min on 16 vCPUs (Intel Xeon)"}, {"method": "r²SCAN+rVV10", "program": "our DFT code", "values": {"magnetic order": "ferromagnetic", "net spin moment": 6.99}, "minus_measured": {"net spin moment": -0.01}, "volume_above_measured_percent": -6.6, "vCPU_hours": 1.5, "longest_run": "Our DFT code, r²SCAN+rVV10 relaxation (8 atoms, 1,024 k-points, spin-polarised, 4 steps): 2.6 min on 16 vCPUs (AMD EPYC)"}], "hybrid functionals": [{"method": "B3LYP", "program": "our DFT code", "values": {"magnetic order": "ferromagnetic", "net spin moment": 7.0}, "minus_measured": {"net spin moment": 0.0}, "volume_above_measured_percent": 4.1, "vCPU_hours": 22, "longest_run": "Our DFT code, B3LYP relaxation (4 atoms, 512 k-points, spin-polarised, 5 steps): 23 min on 16 vCPUs (Intel Xeon)"}, {"method": "HSE06", "program": "our DFT code", "values": {"magnetic order": "ferromagnetic", "net spin moment": 7.0}, "minus_measured": {"net spin moment": 0.0}, "volume_above_measured_percent": 0.3, "vCPU_hours": 27, "longest_run": "Our DFT code, HSE06 relaxation (4 atoms, 512 k-points, spin-polarised, 5 steps): 35 min on 16 vCPUs (Intel Xeon)"}, {"method": "HSE06+D3", "program": "our DFT code", "values": {"magnetic order": "ferromagnetic", "net spin moment": 7.0}, "minus_measured": {"net spin moment": 0.0}, "volume_above_measured_percent": -5.4, "vCPU_hours": 17, "longest_run": "Our DFT code, HSE06+D3 relaxation (4 atoms, 512 k-points, spin-polarised, 4 steps): 25 min on 16 vCPUs (Intel Xeon)"}, {"method": "HSEsol", "program": "our DFT code", "values": {"magnetic order": "ferromagnetic", "net spin moment": 7.0}, "minus_measured": {"net spin moment": 0.0}, "volume_above_measured_percent": -3.8, "vCPU_hours": 23, "longest_run": "Our DFT code, HSEsol relaxation (4 atoms, 512 k-points, spin-polarised, 4 steps): 20 min on 16 vCPUs (Intel Xeon)"}, {"method": "PBE0", "program": "our DFT code", "values": {"magnetic order": "ferromagnetic", "net spin moment": 7.0}, "minus_measured": {"net spin moment": 0.0}, "volume_above_measured_percent": 0.3, "vCPU_hours": 33, "longest_run": "Our DFT code, PBE0 relaxation (4 atoms, 512 k-points, spin-polarised, 5 steps): 34 min on 16 vCPUs (Intel Xeon)"}, {"method": "r²SCAN0", "program": "our DFT code", "values": {"magnetic order": "ferromagnetic", "net spin moment": 7.0}, "minus_measured": {"net spin moment": 0.0}, "volume_above_measured_percent": 0.4, "vCPU_hours": 30, "longest_run": "Our DFT code, r²SCAN0 relaxation (4 atoms, 512 k-points, spin-polarised, 5 steps): 36 min on 16 vCPUs (Intel Xeon)"}, {"method": "r²SCANh", "program": "our DFT code", "qualified_as": {"magnetic order": "undecided"}, "values": {"magnetic order": "ferromagnetic", "net spin moment": 7.0}, "minus_measured": {"net spin moment": 0.0}, "volume_above_measured_percent": -1.8, "vCPU_hours": 15, "longest_run": "Our DFT code, r²SCANh relaxation (4 atoms, 512 k-points, spin-polarised, 4 steps): 28 min on 16 vCPUs (Intel Xeon)"}]}, "without_a_value": [{"methods": ["SCAN in VASP"], "why": "Our set-up doesn't run it."}, {"methods": ["revTPSS in VASP"], "why": "Our set-up doesn't run it."}, {"methods": ["MS2 in VASP"], "why": "Our set-up doesn't run it."}, {"methods": ["r²SCAN-L in VASP"], "why": "Our set-up doesn't run it."}, {"methods": ["OFR2 in VASP"], "why": "Our set-up doesn't run it."}]}